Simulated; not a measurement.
{"formula": "KOs2O6", "space_group": "Fd-3m", "property": "cell", "units": {"volume": "Å³ per atom", "a": "Å"}, "notes": ["The measured volume is a single paper's, mostly at room temperature, and other papers' can differ from it by 1 or 2%.", "A calculated cell leaves out zero-point and thermal expansion, unless its method names them.", "The starting structure is a measured one from the Crystallography Open Database, with 18 atoms in the primitive cell.", "Each ground state has the lowest of a few collinear magnetic orders, which needn't be the real crystal's.", "A method without structure_from relaxed the crystal itself. Its time sums all of its runs on this crystal, with any search of magnetic orders. A method with structure_from starts from that ground state, whose runs its time leaves out, and so does one with relaxed_again_from, which then relaxes the crystal by its own method. Runs on elements and free atoms, which many crystals share, are mostly left out too. Machines differ, so like runs' times can differ severalfold. K-points are counted before symmetry."], "notes_on_several_methods": [{"methods": ["LAK", "r²SCAN", "r²SCAN+D3", "r²SCAN+D4", "r²SCAN+rVV10", "SCAN"], "note": "The ground state's runs didn't search the filling of the open d or f shell, so a state of lower energy, perhaps with a gap, may have been missed."}], "measured": [{"quantity": "volume", "value": 14.25, "conditions": "at an unlisted temperature", "source": "Journal of Solid State Chemistry 179, 336, 2006; COD 1529026"}, {"quantity": "a", "value": 10.086, "conditions": "at an unlisted temperature", "source": "Journal of Solid State Chemistry 179, 336, 2006; COD 1529026"}], "calculated": {"the local density approximation": [{"method": "LDA", "program": "our DFT code", "values": {"volume": 13.93, "a": 10.01}, "minus_measured": {"volume": -0.32, "a": -0.076}, "volume_above_measured_percent": -2.2, "magnetic_order": "none", "vCPU_hours": 0.2, "longest_run": "Our DFT code, LDA single point (36 atoms, 32 k-points, spin-polarised, light settings): 20 s on 4 vCPUs (AMD EPYC)"}], "GGAs": [{"method": "AM05", "program": "VASP 6.6.1", "values": {"volume": 14.34, "a": 10.107}, "minus_measured": {"volume": 0.09, "a": 0.021}, "volume_above_measured_percent": 0.6, "magnetic_order": "none"}, {"method": "BLYP", "program": "our DFT code", "values": {"volume": 15.1, "a": 10.284}, "minus_measured": {"volume": 0.85, "a": 0.198}, "volume_above_measured_percent": 6.0, "magnetic_order": "none", "vCPU_hours": 0.14, "longest_run": "Our DFT code, BLYP single point (36 atoms, 32 k-points, spin-polarised, light settings): 24 s on 4 vCPUs (AMD EPYC)"}, {"method": "PBE", "program": "our DFT code", "values": {"volume": 14.67, "a": 10.185}, "minus_measured": {"volume": 0.42, "a": 0.099}, "volume_above_measured_percent": 3.0, "magnetic_order": "none", "vCPU_hours": 0.15, "longest_run": "Our DFT code, PBE single point (36 atoms, 32 k-points, spin-polarised, light settings): 29 s on 4 vCPUs (AMD EPYC)"}, {"method": "PBEsol", "program": "our DFT code", "values": {"volume": 14.28, "a": 10.092}, "minus_measured": {"volume": 0.03, "a": 0.006}, "volume_above_measured_percent": 0.2, "magnetic_order": "none", "vCPU_hours": 0.21, "longest_run": "Our DFT code, PBEsol single point (36 atoms, 32 k-points, spin-polarised, light settings): 28 s on 4 vCPUs (AMD EPYC)"}, {"method": "revPBE", "program": "our DFT code", "values": {"volume": 14.91, "a": 10.239}, "minus_measured": {"volume": 0.66, "a": 0.153}, "volume_above_measured_percent": 4.6, "magnetic_order": "none", "vCPU_hours": 0.14, "longest_run": "Our DFT code, revPBE single point (36 atoms, 32 k-points, spin-polarised, light settings): 24 s on 4 vCPUs (AMD EPYC)"}, {"method": "RPBE", "program": "our DFT code", "values": {"volume": 14.98, "a": 10.254}, "minus_measured": {"volume": 0.73, "a": 0.168}, "volume_above_measured_percent": 5.1, "magnetic_order": "none", "vCPU_hours": 0.14, "longest_run": "Our DFT code, RPBE single point (36 atoms, 32 k-points, spin-polarised, light settings): 24 s on 4 vCPUs (AMD EPYC)"}], "GGAs with dispersion forces": [{"method": "BEEF-vdW", "program": "VASP 6.6.1", "values": {"volume": 14.8, "a": 10.213}, "minus_measured": {"volume": 0.55, "a": 0.127}, "volume_above_measured_percent": 3.8, "magnetic_order": "none"}, {"method": "optB86b-vdW", "program": "VASP 6.6.1", "values": {"volume": 14.45, "a": 10.133}, "minus_measured": {"volume": 0.2, "a": 0.047}, "volume_above_measured_percent": 1.4, "magnetic_order": "none"}, {"method": "optB88-vdW", "program": "VASP 6.6.1", "values": {"volume": 14.57, "a": 10.161}, "minus_measured": {"volume": 0.32, "a": 0.075}, "volume_above_measured_percent": 2.3, "magnetic_order": "none"}, {"method": "PBE+D3", "program": "our DFT code", "values": {"volume": 14.49, "a": 10.141}, "minus_measured": {"volume": 0.24, "a": 0.055}, "volume_above_measured_percent": 1.7, "magnetic_order": "none", "vCPU_hours": 0.23, "longest_run": "Our DFT code, PBE+D3 single point (36 atoms, 32 k-points, spin-polarised, light settings): 28 s on 4 vCPUs (AMD EPYC)"}, {"method": "rev-vdW-DF2", "program": "VASP 6.6.1", "values": {"volume": 14.48, "a": 10.14}, "minus_measured": {"volume": 0.23, "a": 0.054}, "volume_above_measured_percent": 1.6, "magnetic_order": "none"}, {"method": "revPBE+D3", "program": "our DFT code", "values": {"volume": 14.55, "a": 10.156}, "minus_measured": {"volume": 0.3, "a": 0.07}, "volume_above_measured_percent": 2.1, "magnetic_order": "none", "vCPU_hours": 0.14, "longest_run": "Our DFT code, revPBE+D3 single point (36 atoms, 32 k-points, spin-polarised, light settings): 23 s on 4 vCPUs (AMD EPYC)"}, {"method": "rVV10", "program": "VASP 6.6.1", "values": {"volume": 14.87, "a": 10.229}, "minus_measured": {"volume": 0.62, "a": 0.143}, "volume_above_measured_percent": 4.3, "magnetic_order": "none"}, {"method": "vdW-DF-cx", "program": "VASP 6.6.1", "values": {"volume": 14.39, "a": 10.119}, "minus_measured": {"volume": 0.14, "a": 0.033}, "volume_above_measured_percent": 1.0, "magnetic_order": "none"}, {"method": "vdW-DF2", "program": "VASP 6.6.1", "values": {"volume": 15.35, "a": 10.339}, "minus_measured": {"volume": 1.1, "a": 0.253}, "volume_above_measured_percent": 7.7, "magnetic_order": "none"}, {"method": "vdW-DF3-opt2", "program": "VASP 6.6.1", "values": {"volume": 14.43, "a": 10.128}, "minus_measured": {"volume": 0.18, "a": 0.042}, "volume_above_measured_percent": 1.3, "magnetic_order": "none"}], "meta-GGAs": [{"method": "LAK", "program": "VASP 6.6.1", "values": {"volume": 14.57, "a": 10.16}, "minus_measured": {"volume": 0.32, "a": 0.074}, "volume_above_measured_percent": 2.2, "magnetic_order": "antiferromagnetic, undecided"}, {"method": "MS2", "program": "VASP 6.6.1", "values": {"volume": 14.28, "a": 10.092}, "minus_measured": {"volume": 0.03, "a": 0.006}, "volume_above_measured_percent": 0.2, "magnetic_order": "none"}, {"method": "revTPSS", "program": "VASP 6.6.1", "values": {"volume": 14.56, "a": 10.159}, "minus_measured": {"volume": 0.31, "a": 0.073}, "volume_above_measured_percent": 2.2, "magnetic_order": "none"}, {"method": "r²SCAN", "program": "our DFT code", "values": {"volume": 14.26, "a": 10.088}, "minus_measured": {"volume": 0.01, "a": 0.002}, "volume_above_measured_percent": 0.1, "magnetic_order": "antiferromagnetic", "vCPU_hours": 4.8, "longest_run": "Our DFT code, r²SCAN single point (36 atoms, 32 k-points, spin-polarised, light settings): 3.7 min on 16 vCPUs (Intel Xeon)"}, {"method": "r²SCAN", "program": "VASP 6.6.1", "values": {"volume": 14.29, "a": 10.095}, "minus_measured": {"volume": 0.04, "a": 0.009}, "volume_above_measured_percent": 0.3, "magnetic_order": "antiferromagnetic"}, {"method": "r²SCAN+D3", "program": "our DFT code", "values": {"volume": 14.17, "a": 10.066}, "minus_measured": {"volume": -0.08, "a": -0.02}, "volume_above_measured_percent": -0.6, "magnetic_order": "antiferromagnetic", "vCPU_hours": 4.0, "longest_run": "Our DFT code, r²SCAN+D3 single point (36 atoms, 32 k-points, spin-polarised, light settings): 2.4 min on 16 vCPUs (AMD EPYC)"}, {"method": "r²SCAN+D4", "program": "our DFT code", "values": {"volume": 14.19, "a": 10.072}, "minus_measured": {"volume": -0.06, "a": -0.014}, "volume_above_measured_percent": -0.4, "magnetic_order": "antiferromagnetic", "vCPU_hours": 4.4, "longest_run": "Our DFT code, r²SCAN+D4 relaxation (36 atoms, 72 k-points, spin-polarised, 7 steps): 2.6 min on 16 vCPUs (Intel Xeon)"}, {"method": "r²SCAN+rVV10", "program": "our DFT code", "values": {"volume": 14.13}, "minus_measured": {"volume": -0.12}, "volume_above_measured_percent": -0.8, "magnetic_order": "antiferromagnetic", "vCPU_hours": 3.9, "longest_run": "Our DFT code, r²SCAN+rVV10 single point (36 atoms, 32 k-points, spin-polarised, light settings): 4.0 min on 16 vCPUs (Intel Xeon)", "notes_on_the_results": {"notes": ["Its relaxed structure has space group I4_122."]}}, {"method": "SCAN", "program": "VASP 6.6.1", "values": {"volume": 14.12, "a": 10.054}, "minus_measured": {"volume": -0.13, "a": -0.032}, "volume_above_measured_percent": -0.9, "magnetic_order": "antiferromagnetic"}], "hybrid functionals": [{"method": "B3LYP", "program": "our DFT code", "values": {"volume": 14.56, "a": 10.159}, "minus_measured": {"volume": 0.31, "a": 0.073}, "volume_above_measured_percent": 2.2, "magnetic_order": "antiferromagnetic, undecided", "vCPU_hours": 59, "longest_run": "Our DFT code, B3LYP relaxation (36 atoms, 16 k-points, spin-polarised, 5 steps): 28 min on 32 vCPUs (AMD EPYC)"}, {"method": "HSE06", "program": "our DFT code", "values": {"volume": 14.21, "a": 10.077}, "minus_measured": {"volume": -0.04, "a": -0.009}, "volume_above_measured_percent": -0.3, "magnetic_order": "ferrimagnetic, undecided", "vCPU_hours": 113, "longest_run": "Our DFT code, HSE06 single point (36 atoms, 16 k-points, spin-polarised): 61 min on 32 vCPUs (AMD EPYC)", "notes_on_the_results": {"notes": ["Its ground state is ferrimagnetic by opposed spins, unequal in size or number, on sites that are all alike in the starting structure."]}}, {"method": "HSE06+D3", "program": "our DFT code", "values": {"volume": 14.01}, "minus_measured": {"volume": -0.24}, "volume_above_measured_percent": -1.7, "magnetic_order": "ferrimagnetic, undecided", "vCPU_hours": 151, "longest_run": "Our DFT code, HSE06+D3 relaxation (36 atoms, 16 k-points, spin-polarised, 6 steps): 55 min on 32 vCPUs (AMD EPYC)", "notes_on_the_results": {"notes": ["Its relaxed structure has space group P4_122."]}}, {"method": "HSEsol", "program": "our DFT code", "values": {"volume": 13.95}, "minus_measured": {"volume": -0.3}, "volume_above_measured_percent": -2.1, "magnetic_order": "ferrimagnetic, undecided", "vCPU_hours": 87, "longest_run": "Our DFT code, HSEsol relaxation (36 atoms, 16 k-points, spin-polarised, 8 steps): 42 min on 32 vCPUs (AMD EPYC)", "notes_on_the_results": {"notes": ["Its relaxed structure has space group P4_122.", "Its ground state is ferrimagnetic by opposed spins, unequal in size or number, on sites that are all alike in the starting structure."]}}, {"method": "PBE0", "program": "our DFT code", "values": {"volume": 14.2, "a": 10.074}, "minus_measured": {"volume": -0.05, "a": -0.012}, "volume_above_measured_percent": -0.4, "magnetic_order": "ferrimagnetic, undecided", "vCPU_hours": 84, "longest_run": "Our DFT code, PBE0 single point (36 atoms, 16 k-points, spin-polarised): 34 min on 32 vCPUs (AMD EPYC)", "notes_on_the_results": {"notes": ["Its ground state is ferrimagnetic by opposed spins, unequal in size or number, on sites that are all alike in the starting structure."]}}, {"method": "r²SCAN0", "program": "our DFT code", "values": {"volume": 14.03, "a": 10.034}, "minus_measured": {"volume": -0.22, "a": -0.052}, "volume_above_measured_percent": -1.5, "magnetic_order": "antiferromagnetic, undecided", "vCPU_hours": 84, "longest_run": "Our DFT code, r²SCAN0 relaxation (36 atoms, 16 k-points, spin-polarised, 6 steps): 27 min on 32 vCPUs (AMD EPYC)"}, {"method": "r²SCANh", "program": "our DFT code", "values": {"volume": 14.15, "a": 10.062}, "minus_measured": {"volume": -0.1, "a": -0.024}, "volume_above_measured_percent": -0.7, "magnetic_order": "antiferromagnetic, undecided", "vCPU_hours": 37, "longest_run": "Our DFT code, r²SCANh relaxation (36 atoms, 16 k-points, spin-polarised, 6 steps): 14 min on 32 vCPUs (AMD EPYC)"}]}, "without_a_value": [{"methods": ["OFR2 in VASP"], "why": "Our set-up doesn't run it."}]}